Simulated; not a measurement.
{"formula": "AgGaS2", "space_group": "I-42d", "property": "thermal conductivity of the lattice", "units": {"thermal conductivity of the lattice along c": "W/(m K)", "thermal conductivity of the lattice in the basal plane": "W/(m K)", "thermal conductivity of the lattice": "W/(m K)"}, "notes": ["Defects scatter too, so a real sample's value tends to lie below a perfect crystal's.", "The starting structure is a measured one from the Crystallography Open Database, with 8 atoms in the primitive cell.", "A method without structure_from relaxed the crystal itself. Its time sums all of its runs on this crystal, with any search of magnetic orders. A method with structure_from starts from that ground state, whose runs its time leaves out, and so does one with relaxed_again_from, which then relaxes the crystal by its own method. Runs on elements and free atoms, which many crystals share, are mostly left out too. Machines differ, so like runs' times can differ severalfold. K-points are counted before symmetry."], "measured": [{"quantity": "thermal conductivity of the lattice along c", "value": 1.4, "conditions": "along c", "source": "quoted by Kurus et al., 2021"}, {"quantity": "thermal conductivity of the lattice in the basal plane", "value": 1.5, "conditions": "in the basal plane", "source": "quoted by Kurus et al., 2021"}], "calculated": {"other methods": [{"method": "Slack's formula on r²SCAN's elastic constants, at 300 K", "program": "dft", "structure_from": "r²SCAN", "calculation": "Christoffel's equation for sound", "qualified_as": {"thermal conductivity of the lattice": "a mean over directions"}, "notes": ["This is Slack's formula, with a Grüneisen parameter that is only guessed from Poisson's ratio. No scattering of phonons was calculated, and it is often over twofold off."], "values": {"thermal conductivity of the lattice": 1.25}, "vCPU_hours": 1.0, "longest_run": "r²SCAN relaxation in a fixed cell for the elastic constants (8 atoms, 5×5×5 k-mesh, 6 steps): 2.0 min on 4 vCPUs (Intel Xeon)"}]}}